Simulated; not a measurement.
{"formula": "Mo2S3", "space_group": "P2_1/m", "property": "cell", "units": {"volume": "Å³ per atom", "a": "Å", "b": "Å", "c": "Å", "β": "degrees"}, "notes": ["The measured volume is a single paper's, mostly at room temperature, and other papers' can differ from it by 1 or 2%.", "A calculated cell leaves out zero-point and thermal expansion, unless its method names them.", "The starting structure is a measured one from the Crystallography Open Database, with 10 atoms in the primitive cell.", "The ground states with a U are in PBE+U (U = 4.38 eV on Mo).", "Each ground state has the lowest of a few collinear magnetic orders, which needn't be the real crystal's.", "The measured cell has been carried to the calculated one's setting, which needn't be its paper's.", "A method without structure_from relaxed the crystal itself. Its time sums all of its runs on this crystal, with any search of magnetic orders. A method with structure_from starts from that ground state, whose runs its time leaves out, and so does one with relaxed_again_from, which then relaxes the crystal by its own method. Runs on elements and free atoms, which many crystals share, are mostly left out too. Machines differ, so like runs' times can differ severalfold. K-points are counted before symmetry."], "notes_on_several_methods": [{"methods": ["MACE-MPA-0 (a learned potential that was trained on PBE), at its own relaxed structure and not DFT's", "PET-OMat (a learned potential that was trained on PBE), at its own relaxed structure and not DFT's", "PET-OMATPES (a learned potential that was trained on r²SCAN), at its own relaxed structure and not DFT's", "LAK", "MS2", "r²SCAN", "r²SCAN+D3", "r²SCAN+D4", "r²SCAN+rVV10", "r²SCAN-L", "SCAN", "HSE06 in VASP 6.6.1"], "note": "The ground state's runs didn't search the filling of the open d or f shell, so a state of lower energy, perhaps with a gap, may have been missed."}], "measured": [{"quantity": "volume", "value": 16.48, "conditions": "at an unlisted temperature", "source": "Journal of Solid State Chemistry 2, 188, 1970; COD 1527605"}, {"quantity": "a", "value": 6.092, "conditions": "at an unlisted temperature", "source": "Journal of Solid State Chemistry 2, 188, 1970; COD 1527605"}, {"quantity": "b", "value": 3.208, "conditions": "at an unlisted temperature", "source": "Journal of Solid State Chemistry 2, 188, 1970; COD 1527605"}, {"quantity": "c", "value": 8.634, "conditions": "at an unlisted temperature", "source": "Journal of Solid State Chemistry 2, 188, 1970; COD 1527605"}, {"quantity": "β", "value": 102.43, "conditions": "at an unlisted temperature", "source": "Journal of Solid State Chemistry 2, 188, 1970; COD 1527605"}], "calculated": {"learned potentials": [{"method": "MACE-MPA-0 (a learned potential that was trained on PBE), at its own relaxed structure and not DFT's", "program": "UPET 0.3.1; MACE 0.3.16; ASE 3.30", "calculation": "a look by learned potentials", "values": {"volume": 16.69}, "minus_measured": {"volume": 0.21}, "vCPU_hours": 0.38, "longest_run": "The learned potentials MACE-MPA-0, PET-MAD, PET-OMat and PET-OMATPES, relaxation in each (32 atoms): 1.9 min on 4 vCPUs (AMD EPYC)", "time_is_shared_with": ["PET-OMATPES", "PET-OMat"]}, {"method": "PET-OMat (a learned potential that was trained on PBE), at its own relaxed structure and not DFT's", "program": "UPET 0.3.1; MACE 0.3.16; ASE 3.30", "calculation": "a look by learned potentials", "values": {"volume": 16.66}, "minus_measured": {"volume": 0.18}, "vCPU_hours": 0.38, "longest_run": "The learned potentials MACE-MPA-0, PET-MAD, PET-OMat and PET-OMATPES, relaxation in each (32 atoms): 1.9 min on 4 vCPUs (AMD EPYC)", "time_is_shared_with": ["PET-OMATPES", "MACE-MPA-0"]}, {"method": "PET-OMATPES (a learned potential that was trained on r²SCAN), at its own relaxed structure and not DFT's", "program": "UPET 0.3.1; MACE 0.3.16; ASE 3.30", "calculation": "a look by learned potentials", "values": {"volume": 16.66}, "minus_measured": {"volume": 0.18}, "vCPU_hours": 0.38, "longest_run": "The learned potentials MACE-MPA-0, PET-MAD, PET-OMat and PET-OMATPES, relaxation in each (32 atoms): 1.9 min on 4 vCPUs (AMD EPYC)", "time_is_shared_with": ["PET-OMat", "MACE-MPA-0"]}], "the local density approximation": [{"method": "LDA", "program": "our DFT code", "values": {"volume": 15.58, "a": 6.002, "b": 3.14, "c": 8.47, "β": 102.47}, "minus_measured": {"volume": -0.9, "a": -0.09, "b": -0.068, "c": -0.164, "β": 0.04}, "volume_above_measured_percent": -5.4, "magnetic_order": "none", "vCPU_hours": 0.17, "longest_run": "Our DFT code, LDA single point with band energies (10 atoms, 300 k-points, bands at 396 k-points): 22 s on 16 vCPUs (Intel Xeon)"}], "GGAs": [{"method": "AM05", "program": "VASP 6.6.1", "values": {"volume": 15.91, "a": 6.066, "b": 3.151, "c": 8.535, "β": 102.76}, "minus_measured": {"volume": -0.57, "a": -0.026, "b": -0.057, "c": -0.099, "β": 0.33}, "volume_above_measured_percent": -3.4, "magnetic_order": "none"}, {"method": "BLYP", "program": "our DFT code", "values": {"volume": 18.06, "a": 6.306, "b": 3.302, "c": 8.906, "β": 103.16}, "minus_measured": {"volume": 1.58, "a": 0.214, "b": 0.094, "c": 0.272, "β": 0.73}, "volume_above_measured_percent": 9.6, "magnetic_order": "none", "vCPU_hours": 0.38, "longest_run": "Our DFT code, BLYP single point with band energies (10 atoms, 280 k-points, bands at 351 k-points): 25 s on 16 vCPUs (Intel Xeon)"}, {"method": "PBE", "program": "VASP 6.6.1", "values": {"volume": 16.72, "a": 6.164, "b": 3.206, "c": 8.677, "β": 102.82}, "minus_measured": {"volume": 0.24, "a": 0.072, "b": -0.002, "c": 0.043, "β": 0.39}, "volume_above_measured_percent": 1.5, "magnetic_order": "none"}, {"method": "PBE", "program": "our DFT code", "values": {"volume": 16.71, "a": 6.166, "b": 3.202, "c": 8.678, "β": 102.82}, "minus_measured": {"volume": 0.23, "a": 0.074, "b": -0.006, "c": 0.044, "β": 0.39}, "volume_above_measured_percent": 1.4, "magnetic_order": "none", "vCPU_hours": 0.22, "longest_run": "Our DFT code, PBE single point (10 atoms, 528 k-points): 11 s on 4 vCPUs (AMD EPYC)"}, {"method": "PBEsol", "program": "our DFT code", "values": {"volume": 15.92, "a": 6.057, "b": 3.156, "c": 8.53, "β": 102.54}, "minus_measured": {"volume": -0.56, "a": -0.035, "b": -0.052, "c": -0.104, "β": 0.11}, "volume_above_measured_percent": -3.4, "magnetic_order": "none", "vCPU_hours": 0.29, "longest_run": "Our DFT code, PBEsol single point (20 atoms, 112 k-points, spin-polarised, light settings): 16 s on 16 vCPUs (AMD EPYC)"}, {"method": "PBEsol", "program": "VASP 6.6.1", "values": {"volume": 15.93, "a": 6.057, "b": 3.158, "c": 8.534, "β": 102.62}, "minus_measured": {"volume": -0.55, "a": -0.035, "b": -0.05, "c": -0.1, "β": 0.19}, "volume_above_measured_percent": -3.3, "magnetic_order": "none"}, {"method": "revPBE", "program": "our DFT code", "values": {"volume": 17.06, "a": 6.221, "b": 3.219, "c": 8.749, "β": 103.08}, "minus_measured": {"volume": 0.58, "a": 0.129, "b": 0.011, "c": 0.115, "β": 0.65}, "volume_above_measured_percent": 3.6, "magnetic_order": "none", "vCPU_hours": 0.24, "longest_run": "Our DFT code, revPBE single point (10 atoms, 60 k-points, spin-polarised): 13 s on 4 vCPUs (AMD EPYC)"}, {"method": "RPBE", "program": "our DFT code", "values": {"volume": 17.21, "a": 6.245, "b": 3.225, "c": 8.777, "β": 103.19}, "minus_measured": {"volume": 0.73, "a": 0.153, "b": 0.017, "c": 0.143, "β": 0.76}, "volume_above_measured_percent": 4.5, "magnetic_order": "none", "vCPU_hours": 0.37, "longest_run": "Our DFT code, RPBE single point (20 atoms, 100 k-points, spin-polarised, light settings): 22 s on 16 vCPUs (Intel Xeon)"}], "GGAs with dispersion forces": [{"method": "BEEF-vdW", "program": "VASP 6.6.1", "values": {"volume": 16.91, "a": 6.189, "b": 3.213, "c": 8.723, "β": 102.82}, "minus_measured": {"volume": 0.43, "a": 0.097, "b": 0.005, "c": 0.089, "β": 0.39}, "volume_above_measured_percent": 2.6, "magnetic_order": "none"}, {"method": "optB86b-vdW", "program": "VASP 6.6.1", "values": {"volume": 16.36, "a": 6.107, "b": 3.187, "c": 8.615, "β": 102.58}, "minus_measured": {"volume": -0.12, "a": 0.015, "b": -0.021, "c": -0.019, "β": 0.15}, "volume_above_measured_percent": -0.7, "magnetic_order": "none"}, {"method": "optB88-vdW", "program": "VASP 6.6.1", "values": {"volume": 16.77, "a": 6.149, "b": 3.216, "c": 8.688, "β": 102.53}, "minus_measured": {"volume": 0.29, "a": 0.057, "b": 0.008, "c": 0.054, "β": 0.1}, "volume_above_measured_percent": 1.8, "magnetic_order": "none"}, {"method": "PBE+D3", "program": "our DFT code", "values": {"volume": 15.94, "a": 6.048, "b": 3.163, "c": 8.531, "β": 102.37}, "minus_measured": {"volume": -0.54, "a": -0.044, "b": -0.045, "c": -0.103, "β": -0.06}, "volume_above_measured_percent": -3.3, "magnetic_order": "none", "vCPU_hours": 0.22, "longest_run": "Our DFT code, PBE+D3 single point (10 atoms, 528 k-points): 12 s on 4 vCPUs (AMD EPYC)"}, {"method": "rev-vdW-DF2", "program": "VASP 6.6.1", "values": {"volume": 16.38, "a": 6.108, "b": 3.189, "c": 8.616, "β": 102.56}, "minus_measured": {"volume": -0.1, "a": 0.016, "b": -0.019, "c": -0.018, "β": 0.13}, "volume_above_measured_percent": -0.6, "magnetic_order": "none"}, {"method": "revPBE+D3", "program": "our DFT code", "values": {"volume": 15.51, "a": 5.979, "b": 3.142, "c": 8.45, "β": 102.24}, "minus_measured": {"volume": -0.97, "a": -0.113, "b": -0.066, "c": -0.184, "β": -0.19}, "volume_above_measured_percent": -5.8, "magnetic_order": "none", "vCPU_hours": 0.24, "longest_run": "Our DFT code, revPBE+D3 single point (10 atoms, 60 k-points, spin-polarised): 12 s on 4 vCPUs (AMD EPYC)"}, {"method": "rVV10", "program": "VASP 6.6.1", "values": {"volume": 17.16, "a": 6.192, "b": 3.243, "c": 8.75, "β": 102.44}, "minus_measured": {"volume": 0.68, "a": 0.1, "b": 0.035, "c": 0.116, "β": 0.01}, "volume_above_measured_percent": 4.1, "magnetic_order": "none"}, {"method": "vdW-DF-cx", "program": "VASP 6.6.1", "values": {"volume": 16.08, "a": 6.074, "b": 3.167, "c": 8.569, "β": 102.61}, "minus_measured": {"volume": -0.4, "a": -0.018, "b": -0.041, "c": -0.065, "β": 0.18}, "volume_above_measured_percent": -2.4, "magnetic_order": "none"}, {"method": "vdW-DF2", "program": "VASP 6.6.1", "values": {"volume": 18.5, "a": 6.321, "b": 3.342, "c": 8.98, "β": 102.78}, "minus_measured": {"volume": 2.02, "a": 0.229, "b": 0.134, "c": 0.346, "β": 0.35}, "volume_above_measured_percent": 12.3, "magnetic_order": "none"}, {"method": "vdW-DF3-opt2", "program": "VASP 6.6.1", "values": {"volume": 16.3, "a": 6.096, "b": 3.185, "c": 8.603, "β": 102.54}, "minus_measured": {"volume": -0.18, "a": 0.004, "b": -0.023, "c": -0.031, "β": 0.11}, "volume_above_measured_percent": -1.1, "magnetic_order": "none"}], "meta-GGAs": [{"method": "LAK", "program": "VASP 6.6.1", "values": {"volume": 17.68, "a": 6.217, "b": 3.271, "c": 8.909, "β": 102.52}, "minus_measured": {"volume": 1.2, "a": 0.125, "b": 0.063, "c": 0.275, "β": 0.09}, "volume_above_measured_percent": 7.3, "magnetic_order": "antiferromagnetic"}, {"method": "MS2", "program": "VASP 6.6.1", "notes": ["In our tests on magnetic metals, MS2's runs in VASP on one structure settled in states up to 0.17 eV per atom apart."], "values": {"volume": 16.5, "a": 6.133, "b": 3.186, "c": 8.657, "β": 102.72}, "minus_measured": {"volume": 0.02, "a": 0.041, "b": -0.022, "c": 0.023, "β": 0.29}, "volume_above_measured_percent": 0.1, "magnetic_order": "ferromagnetic, undecided"}, {"method": "OFR2", "program": "VASP 6.6.1", "values": {"volume": 16.32, "a": 6.095, "b": 3.185, "c": 8.612, "β": 102.59}, "minus_measured": {"volume": -0.16, "a": 0.003, "b": -0.023, "c": -0.022, "β": 0.16}, "volume_above_measured_percent": -1.0, "magnetic_order": "none"}, {"method": "revTPSS", "program": "VASP 6.6.1", "values": {"volume": 16.3, "a": 6.121, "b": 3.166, "c": 8.63, "β": 102.92}, "minus_measured": {"volume": -0.18, "a": 0.029, "b": -0.042, "c": -0.004, "β": 0.49}, "volume_above_measured_percent": -1.1, "magnetic_order": "none"}, {"method": "r²SCAN", "program": "our DFT code", "values": {"volume": 16.7, "a": 6.138, "b": 3.208, "c": 8.693, "β": 102.66}, "minus_measured": {"volume": 0.22, "a": 0.046, "b": 0.0, "c": 0.059, "β": 0.23}, "volume_above_measured_percent": 1.4, "magnetic_order": "ferromagnetic, undecided", "vCPU_hours": 0.86, "longest_run": "Our DFT code, r²SCAN single point with band energies (10 atoms, 528 k-points, bands at 362 k-points, spin-polarised): 24 s on 16 vCPUs (AMD EPYC)"}, {"method": "r²SCAN", "program": "VASP 6.6.1", "values": {"volume": 16.71, "a": 6.135, "b": 3.211, "c": 8.694, "β": 102.59}, "minus_measured": {"volume": 0.23, "a": 0.043, "b": 0.003, "c": 0.06, "β": 0.16}, "volume_above_measured_percent": 1.4, "magnetic_order": "ferromagnetic, undecided"}, {"method": "r²SCAN", "program": "ABINIT 10.8.3", "values": {"volume": 16.75, "a": 6.138, "b": 3.214, "c": 8.701, "β": 102.56}, "minus_measured": {"volume": 0.27, "a": 0.046, "b": 0.006, "c": 0.067, "β": 0.13}, "volume_above_measured_percent": 1.7, "magnetic_order": "ferromagnetic, undecided"}, {"method": "r²SCAN+D3", "program": "our DFT code", "values": {"volume": 16.36, "a": 6.09, "b": 3.19, "c": 8.627, "β": 102.48}, "minus_measured": {"volume": -0.12, "a": -0.002, "b": -0.018, "c": -0.007, "β": 0.05}, "volume_above_measured_percent": -0.7, "magnetic_order": "ferromagnetic, undecided", "vCPU_hours": 0.72, "longest_run": "Our DFT code, r²SCAN+D3 single point (20 atoms, 96 k-points, spin-polarised, light settings): 21 s on 16 vCPUs (Intel Xeon)"}, {"method": "r²SCAN+D4", "program": "our DFT code", "values": {"volume": 16.48, "a": 6.106, "b": 3.196, "c": 8.65, "β": 102.53}, "minus_measured": {"volume": 0.0, "a": 0.014, "b": -0.012, "c": 0.016, "β": 0.1}, "volume_above_measured_percent": 0.0, "magnetic_order": "ferromagnetic, undecided", "vCPU_hours": 0.59, "longest_run": "Our DFT code, r²SCAN+D4 single point (20 atoms, 108 k-points, spin-polarised, light settings): 19 s on 16 vCPUs (AMD EPYC)"}, {"method": "r²SCAN+rVV10", "program": "our DFT code", "values": {"volume": 16.47, "a": 6.107, "b": 3.196, "c": 8.648, "β": 102.53}, "minus_measured": {"volume": -0.01, "a": 0.015, "b": -0.012, "c": 0.014, "β": 0.1}, "volume_above_measured_percent": 0.0, "magnetic_order": "ferromagnetic, undecided", "vCPU_hours": 0.69, "longest_run": "Our DFT code, r²SCAN+rVV10 single point (10 atoms, 528 k-points, spin-polarised): 41 s on 16 vCPUs (Intel Xeon)"}, {"method": "r²SCAN-L", "program": "VASP 6.6.1", "values": {"volume": 16.84, "a": 6.148, "b": 3.217, "c": 8.724, "β": 102.59}, "minus_measured": {"volume": 0.36, "a": 0.056, "b": 0.009, "c": 0.09, "β": 0.16}, "volume_above_measured_percent": 2.2, "magnetic_order": "ferromagnetic, undecided"}, {"method": "SCAN", "program": "VASP 6.6.1", "values": {"volume": 16.61, "a": 6.12, "b": 3.201, "c": 8.69, "β": 102.64}, "minus_measured": {"volume": 0.13, "a": 0.028, "b": -0.007, "c": 0.056, "β": 0.21}, "volume_above_measured_percent": 0.8, "magnetic_order": "ferromagnetic, undecided"}], "functionals with a Hubbard U": [{"method": "PBE+U", "program": "our DFT code", "values": {"volume": 21.04, "a": 6.483, "b": 3.602, "c": 9.252, "β": 103.07}, "minus_measured": {"volume": 4.56, "a": 0.391, "b": 0.394, "c": 0.618, "β": 0.64}, "volume_above_measured_percent": 27.7, "magnetic_order": "antiferromagnetic", "vCPU_hours": 3.2, "longest_run": "Our DFT code, PBE+U relaxation (10 atoms, 48 k-points, spin-polarised, 7 steps): 2.1 min on 4 vCPUs (AMD EPYC)"}], "hybrid functionals": [{"method": "B3LYP", "program": "our DFT code", "values": {"volume": 17.44, "a": 6.22, "b": 3.272, "c": 8.798, "β": 103.03}, "minus_measured": {"volume": 0.96, "a": 0.128, "b": 0.064, "c": 0.164, "β": 0.6}, "volume_above_measured_percent": 5.9, "magnetic_order": "none", "vCPU_hours": 29, "longest_run": "Our DFT code, B3LYP single point (20 atoms, 48 k-points, spin-polarised): 18 min on 16 vCPUs (AMD EPYC)"}, {"method": "HSE06", "program": "our DFT code", "values": {"volume": 16.29, "a": 6.104, "b": 3.165, "c": 8.641, "β": 102.6}, "minus_measured": {"volume": -0.19, "a": 0.012, "b": -0.043, "c": 0.007, "β": 0.17}, "volume_above_measured_percent": -1.1, "magnetic_order": "ferromagnetic", "vCPU_hours": 34, "longest_run": "Our DFT code, HSE06 single point (20 atoms, 48 k-points, spin-polarised): 29 min on 16 vCPUs (Intel Xeon)"}, {"method": "HSE06", "program": "VASP 6.6.1", "values": {"volume": 16.29, "a": 6.066, "b": 3.182, "c": 8.651, "β": 102.62}, "minus_measured": {"volume": -0.19, "a": -0.026, "b": -0.026, "c": 0.017, "β": 0.19}, "volume_above_measured_percent": -1.1, "magnetic_order": "ferromagnetic, undecided"}, {"method": "HSE06+D3", "program": "our DFT code", "values": {"volume": 15.62, "a": 5.975, "b": 3.145, "c": 8.508, "β": 102.23}, "minus_measured": {"volume": -0.86, "a": -0.117, "b": -0.063, "c": -0.126, "β": -0.2}, "volume_above_measured_percent": -5.2, "magnetic_order": "antiferromagnetic, undecided", "vCPU_hours": 65, "longest_run": "Our DFT code, HSE06+D3 single point (20 atoms, 40 k-points, spin-polarised): 42 min on 16 vCPUs (AMD EPYC)"}, {"method": "HSEsol", "program": "our DFT code", "values": {"volume": 15.83, "a": 6.039, "b": 3.141, "c": 8.545, "β": 102.47}, "minus_measured": {"volume": -0.65, "a": -0.053, "b": -0.067, "c": -0.089, "β": 0.04}, "volume_above_measured_percent": -3.9, "magnetic_order": "ferromagnetic, too faint to trust", "vCPU_hours": 32, "longest_run": "Our DFT code, HSEsol relaxation (10 atoms, 96 k-points, spin-polarised, 7 steps): 34 min on 16 vCPUs (AMD EPYC)"}, {"method": "PBE0", "program": "our DFT code", "values": {"volume": 16.31, "a": 6.106, "b": 3.164, "c": 8.648, "β": 102.58}, "minus_measured": {"volume": -0.17, "a": 0.014, "b": -0.044, "c": 0.014, "β": 0.15}, "volume_above_measured_percent": -1.0, "magnetic_order": "ferromagnetic", "vCPU_hours": 32, "longest_run": "Our DFT code, PBE0 single point (20 atoms, 48 k-points, spin-polarised): 37 min on 16 vCPUs (AMD EPYC)"}, {"method": "r²SCAN0", "program": "our DFT code", "values": {"volume": 16.52, "a": 6.076, "b": 3.226, "c": 8.625, "β": 102.24}, "minus_measured": {"volume": 0.04, "a": -0.016, "b": 0.018, "c": -0.009, "β": -0.19}, "volume_above_measured_percent": 0.3, "magnetic_order": "ferromagnetic", "vCPU_hours": 76, "longest_run": "Our DFT code, r²SCAN0 relaxation (20 atoms, 48 k-points, spin-polarised, 6 steps): 78 min on 16 vCPUs (Intel Xeon)"}, {"method": "r²SCANh", "program": "our DFT code", "values": {"volume": 16.55, "a": 6.124, "b": 3.188, "c": 8.686, "β": 102.61}, "minus_measured": {"volume": 0.07, "a": 0.032, "b": -0.02, "c": 0.052, "β": 0.18}, "volume_above_measured_percent": 0.4, "magnetic_order": "ferromagnetic", "vCPU_hours": 37, "longest_run": "Our DFT code, r²SCANh single point (20 atoms, 48 k-points, spin-polarised): 25 min on 16 vCPUs (Intel Xeon)"}]}}